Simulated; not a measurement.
{"formula": "NaYTe4O10", "space_group": "P4_2/nbc", "property": "cell", "units": {"volume": "Å³ per atom", "a": "Å", "c": "Å"}, "notes": ["The measured volume is a single paper's, mostly at room temperature, and other papers' can differ from it by 1 or 2%.", "A calculated cell leaves out zero-point and thermal expansion, unless its method names them.", "The starting structure is a measured one from the Crystallography Open Database, with 64 atoms in the primitive cell.", "A method without structure_from relaxed the crystal itself. Its time sums all of its runs on this crystal, with any search of magnetic orders. A method with structure_from starts from that ground state, whose runs its time leaves out, and so does one with relaxed_again_from, which then relaxes the crystal by its own method. Runs on elements and free atoms, which many crystals share, are mostly left out too. Machines differ, so like runs' times can differ severalfold. K-points are counted before symmetry."], "measured": [{"quantity": "volume", "value": 16.82, "conditions": "at 298 K", "source": "Kim et al., Inorganic Chemistry, 2014; COD 4341953"}, {"quantity": "a", "value": 8.934, "conditions": "at 298 K", "source": "Kim et al., Inorganic Chemistry, 2014; COD 4341953"}, {"quantity": "c", "value": 13.485, "conditions": "at 298 K", "source": "Kim et al., Inorganic Chemistry, 2014; COD 4341953"}], "calculated": {"the local density approximation": [{"method": "LDA", "program": "our DFT code", "values": {"volume": 15.94, "a": 8.782, "c": 13.231}, "minus_measured": {"volume": -0.88, "a": -0.152, "c": -0.254}, "volume_above_measured_percent": -5.2, "vCPU_hours": 0.55, "longest_run": "Our DFT code, LDA single point (64 atoms, 8 k-points, spin-polarised): 66 s on 4 vCPUs (AMD EPYC)"}], "GGAs": [{"method": "BLYP", "program": "our DFT code", "values": {"volume": 18.55, "a": 9.227, "c": 13.947}, "minus_measured": {"volume": 1.73, "a": 0.293, "c": 0.462}, "volume_above_measured_percent": 10.3, "vCPU_hours": 0.51, "longest_run": "Our DFT code, BLYP single point (64 atoms, 8 k-points, spin-polarised): 70 s on 4 vCPUs (AMD EPYC)"}, {"method": "PBE", "program": "VASP 6.6.1", "values": {"volume": 17.71, "a": 9.125, "c": 13.608}, "minus_measured": {"volume": 0.89, "a": 0.191, "c": 0.123}, "volume_above_measured_percent": 5.3}, {"method": "PBE", "program": "our DFT code", "values": {"volume": 17.72, "a": 9.121, "c": 13.632}, "minus_measured": {"volume": 0.9, "a": 0.187, "c": 0.147}, "volume_above_measured_percent": 5.4, "vCPU_hours": 0.52, "longest_run": "Our DFT code, PBE single point (64 atoms, 8 k-points, spin-polarised): 71 s on 4 vCPUs (AMD EPYC)"}, {"method": "PBEsol", "program": "our DFT code", "values": {"volume": 16.76, "a": 8.947, "c": 13.398}, "minus_measured": {"volume": -0.06, "a": 0.013, "c": -0.087}, "volume_above_measured_percent": -0.3, "vCPU_hours": 0.58, "longest_run": "Our DFT code, PBEsol single point (64 atoms, 8 k-points, spin-polarised): 67 s on 4 vCPUs (AMD EPYC)"}, {"method": "PBEsol", "program": "VASP 6.6.1", "values": {"volume": 16.74, "a": 8.95, "c": 13.377}, "minus_measured": {"volume": -0.08, "a": 0.016, "c": -0.108}, "volume_above_measured_percent": -0.4}, {"method": "revPBE", "program": "our DFT code", "values": {"volume": 18.49, "a": 9.269, "c": 13.776}, "minus_measured": {"volume": 1.67, "a": 0.335, "c": 0.291}, "volume_above_measured_percent": 9.9, "vCPU_hours": 0.62, "longest_run": "Our DFT code, revPBE single point (64 atoms, 8 k-points, spin-polarised): 71 s on 4 vCPUs (AMD EPYC)"}, {"method": "RPBE", "program": "our DFT code", "values": {"volume": 18.71, "a": 9.307, "c": 13.825}, "minus_measured": {"volume": 1.89, "a": 0.373, "c": 0.34}, "volume_above_measured_percent": 11.3, "vCPU_hours": 0.7, "longest_run": "Our DFT code, RPBE single point (64 atoms, 8 k-points, spin-polarised): 71 s on 4 vCPUs (AMD EPYC)"}], "GGAs with dispersion forces": [{"method": "BEEF-vdW", "program": "VASP 6.6.1", "values": {"volume": 17.83, "a": 9.11, "c": 13.747}, "minus_measured": {"volume": 1.01, "a": 0.176, "c": 0.262}, "volume_above_measured_percent": 6.0}, {"method": "optB86b-vdW", "program": "VASP 6.6.1", "values": {"volume": 16.83, "a": 8.943, "c": 13.469}, "minus_measured": {"volume": 0.01, "a": 0.009, "c": -0.016}, "volume_above_measured_percent": 0.1}, {"method": "PBE+D3", "program": "our DFT code", "values": {"volume": 16.95, "a": 8.96, "c": 13.515}, "minus_measured": {"volume": 0.13, "a": 0.026, "c": 0.03}, "volume_above_measured_percent": 0.8, "vCPU_hours": 0.53, "longest_run": "Our DFT code, PBE+D3 single point (64 atoms, 8 k-points, spin-polarised): 70 s on 4 vCPUs (AMD EPYC)"}, {"method": "rev-vdW-DF2", "program": "VASP 6.6.1", "values": {"volume": 16.91, "a": 8.958, "c": 13.489}, "minus_measured": {"volume": 0.09, "a": 0.024, "c": 0.004}, "volume_above_measured_percent": 0.6}, {"method": "revPBE+D3", "program": "our DFT code", "values": {"volume": 16.92, "a": 8.946, "c": 13.532}, "minus_measured": {"volume": 0.1, "a": 0.012, "c": 0.047}, "volume_above_measured_percent": 0.6, "vCPU_hours": 0.59, "longest_run": "Our DFT code, revPBE+D3 single point (64 atoms, 8 k-points, spin-polarised): 71 s on 4 vCPUs (AMD EPYC)"}, {"method": "rVV10", "program": "VASP 6.6.1", "values": {"volume": 17.31, "a": 8.989, "c": 13.714}, "minus_measured": {"volume": 0.49, "a": 0.055, "c": 0.229}, "volume_above_measured_percent": 2.9}, {"method": "vdW-DF-cx", "program": "VASP 6.6.1", "values": {"volume": 16.74, "a": 8.934, "c": 13.424}, "minus_measured": {"volume": -0.08, "a": 0.0, "c": -0.061}, "volume_above_measured_percent": -0.5}, {"method": "vdW-DF2", "program": "VASP 6.6.1", "values": {"volume": 18.27, "a": 9.123, "c": 14.05}, "minus_measured": {"volume": 1.45, "a": 0.189, "c": 0.565}, "volume_above_measured_percent": 8.7}, {"method": "vdW-DF3-opt2", "program": "VASP 6.6.1", "values": {"volume": 16.77, "a": 8.931, "c": 13.454}, "minus_measured": {"volume": -0.05, "a": -0.003, "c": -0.031}, "volume_above_measured_percent": -0.3}], "meta-GGAs": [{"method": "LAK", "program": "VASP 6.6.1", "values": {"volume": 17.28, "a": 9, "c": 13.649}, "minus_measured": {"volume": 0.46, "a": 0.066, "c": 0.164}, "volume_above_measured_percent": 2.7}, {"method": "MS2", "program": "VASP 6.6.1", "values": {"volume": 16.86, "a": 9, "c": 13.322}, "minus_measured": {"volume": 0.04, "a": 0.066, "c": -0.163}, "volume_above_measured_percent": 0.3}, {"method": "revTPSS", "program": "VASP 6.6.1", "values": {"volume": 17.08, "a": 9.031, "c": 13.406}, "minus_measured": {"volume": 0.26, "a": 0.097, "c": -0.079}, "volume_above_measured_percent": 1.6}, {"method": "r²SCAN", "program": "our DFT code", "values": {"volume": 16.95, "a": 8.987, "c": 13.429}, "minus_measured": {"volume": 0.13, "a": 0.053, "c": -0.056}, "volume_above_measured_percent": 0.8, "vCPU_hours": 0.72, "longest_run": "Our DFT code, r²SCAN single point with band energies (64 atoms, 8 k-points, bands at 46 k-points): 57 s on 16 vCPUs (Intel Xeon)"}, {"method": "r²SCAN", "program": "VASP 6.6.1", "values": {"volume": 16.88, "a": 8.988, "c": 13.376}, "minus_measured": {"volume": 0.06, "a": 0.054, "c": -0.109}, "volume_above_measured_percent": 0.4}, {"method": "r²SCAN+D3", "program": "our DFT code", "values": {"volume": 16.63, "a": 8.923, "c": 13.367}, "minus_measured": {"volume": -0.19, "a": -0.011, "c": -0.118}, "volume_above_measured_percent": -1.1, "vCPU_hours": 0.6, "longest_run": "Our DFT code, r²SCAN+D3 single point with band energies (64 atoms, 8 k-points, bands at 46 k-points): 43 s on 16 vCPUs (AMD EPYC)"}, {"method": "r²SCAN+D4", "program": "our DFT code", "values": {"volume": 16.68, "a": 8.934, "c": 13.377}, "minus_measured": {"volume": -0.14, "a": 0.0, "c": -0.108}, "volume_above_measured_percent": -0.8, "vCPU_hours": 0.61, "longest_run": "Our DFT code, r²SCAN+D4 single point with band energies (64 atoms, 8 k-points, bands at 46 k-points): 53 s on 16 vCPUs (AMD EPYC)"}, {"method": "r²SCAN+rVV10", "program": "our DFT code", "values": {"volume": 16.58, "a": 8.914, "c": 13.354}, "minus_measured": {"volume": -0.24, "a": -0.02, "c": -0.131}, "volume_above_measured_percent": -1.4, "vCPU_hours": 1.1, "longest_run": "Our DFT code, r²SCAN+rVV10 single point with band energies (64 atoms, 8 k-points, bands at 46 k-points): 2.7 min on 16 vCPUs (Intel Xeon)"}, {"method": "SCAN", "program": "VASP 6.6.1", "values": {"volume": 16.76, "a": 8.959, "c": 13.363}, "minus_measured": {"volume": -0.06, "a": 0.025, "c": -0.122}, "volume_above_measured_percent": -0.3}], "hybrid functionals": [{"method": "B3LYP", "program": "our DFT code", "values": {"volume": 17.78, "a": 9.111, "c": 13.706}, "minus_measured": {"volume": 0.96, "a": 0.177, "c": 0.221}, "volume_above_measured_percent": 5.7, "vCPU_hours": 3.3, "longest_run": "Our DFT code, B3LYP single point with band energies (64 atoms, 4 k-points, bands at 1 k-point): 3.4 min on 32 vCPUs (Intel Xeon)"}, {"method": "HSE06", "program": "our DFT code", "values": {"volume": 17.08, "a": 9.031, "c": 13.405}, "minus_measured": {"volume": 0.26, "a": 0.097, "c": -0.08}, "volume_above_measured_percent": 1.6, "vCPU_hours": 1.3, "longest_run": "Our DFT code, HSE06 relaxation (64 atoms, 4 k-points, 5 steps): 41 s on 32 vCPUs (AMD EPYC)"}, {"method": "HSE06", "program": "VASP 6.6.1", "values": {"volume": 16.83, "a": 8.979, "c": 13.357}, "minus_measured": {"volume": 0.01, "a": 0.045, "c": -0.128}, "volume_above_measured_percent": 0.0}, {"method": "HSE06+D3", "program": "our DFT code", "values": {"volume": 16.24, "a": 8.849, "c": 13.269}, "minus_measured": {"volume": -0.58, "a": -0.085, "c": -0.216}, "volume_above_measured_percent": -3.5, "vCPU_hours": 5.2, "longest_run": "Our DFT code, HSE06+D3 relaxation (64 atoms, 4 k-points, 7 steps): 7.0 min on 32 vCPUs (Intel Xeon)"}, {"method": "HSEsol", "program": "our DFT code", "values": {"volume": 16.43, "a": 8.907, "c": 13.254}, "minus_measured": {"volume": -0.39, "a": -0.027, "c": -0.231}, "volume_above_measured_percent": -2.3, "vCPU_hours": 8.5, "longest_run": "Our DFT code, HSEsol relaxation (64 atoms, 4 k-points, 7 steps): 12 min on 32 vCPUs (AMD EPYC)"}, {"method": "PBE0", "program": "our DFT code", "values": {"volume": 17.07, "a": 9.028, "c": 13.407}, "minus_measured": {"volume": 0.25, "a": 0.094, "c": -0.078}, "volume_above_measured_percent": 1.5, "vCPU_hours": 1.5, "longest_run": "Our DFT code, PBE0 relaxation (64 atoms, 4 k-points, 5 steps): 50 s on 32 vCPUs (AMD EPYC)"}, {"method": "r²SCAN0", "program": "our DFT code", "values": {"volume": 16.64, "a": 8.942, "c": 13.318}, "minus_measured": {"volume": -0.18, "a": 0.008, "c": -0.167}, "volume_above_measured_percent": -1.1, "vCPU_hours": 2.0, "longest_run": "Our DFT code, r²SCAN0 single point with band energies (64 atoms, 8 k-points, bands at 1 k-point): 61 s on 32 vCPUs (AMD EPYC)"}, {"method": "r²SCANh", "program": "our DFT code", "values": {"volume": 16.81, "a": 8.969, "c": 13.379}, "minus_measured": {"volume": -0.01, "a": 0.035, "c": -0.106}, "volume_above_measured_percent": 0.0, "vCPU_hours": 1.5, "longest_run": "Our DFT code, r²SCANh single point with band energies (64 atoms, 8 k-points, bands at 1 k-point): 46 s on 32 vCPUs (AMD EPYC)"}]}, "without_a_value": [{"methods": ["AM05 in VASP"], "why": "Our set-up doesn't run it."}, {"methods": ["optB88-vdW in VASP"], "why": "Our set-up doesn't run it."}, {"methods": ["r²SCAN in ABINIT"]}, {"methods": ["r²SCAN-L in VASP"], "why": "Our set-up doesn't run it."}, {"methods": ["OFR2 in VASP"], "why": "Our set-up doesn't run it."}]}